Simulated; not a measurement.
{"formula": "MnV2O4", "space_group": "Fd-3m", "property": "cell", "units": {"volume": "Å³ per atom", "a": "Å"}, "notes": ["The measured volume is a single paper's, mostly at room temperature, and other papers' can differ from it by 1 or 2%.", "A calculated cell leaves out zero-point and thermal expansion, unless its method names them.", "The starting structure is a measured one from the Crystallography Open Database, with 14 atoms in the primitive cell.", "The ground states with a U are in r²SCAN+U (U = 1.7 eV on Mn and 1 eV on V) and PBE+U (U = 3.9 eV on Mn and 2.4 eV on V).", "Each ground state has the lowest of a few collinear magnetic orders, which needn't be the real crystal's.", "A method without structure_from relaxed the crystal itself. Its time sums all of its runs on this crystal, with any search of magnetic orders. A method with structure_from starts from that ground state, whose runs its time leaves out, and so does one with relaxed_again_from, which then relaxes the crystal by its own method. Runs on elements and free atoms, which many crystals share, are mostly left out too. Machines differ, so like runs' times can differ severalfold. K-points are counted before symmetry."], "notes_on_several_methods": [{"methods": ["LDA", "AM05", "BLYP", "PBE", "PBEsol", "revPBE", "RPBE", "BEEF-vdW", "optB86b-vdW", "optB88-vdW", "PBE+D3", "rev-vdW-DF2", "revPBE+D3", "rVV10", "vdW-DF-cx", "vdW-DF2", "vdW-DF3-opt2", "revTPSS"], "note": "The ground state's runs didn't search the filling of the open d or f shell, so a state of lower energy, perhaps with a gap, may have been missed."}], "caution": "Some of these results are doubtful; see the notes after them.", "measured": [{"quantity": "volume", "value": 11.04, "conditions": "at an unlisted temperature", "source": "Comptes Rendus Hebdomadaires des Seances de l'Academie des Sciences 255, 2244, 1962; COD 9014940"}, {"quantity": "a", "value": 8.52, "conditions": "at an unlisted temperature", "source": "Comptes Rendus Hebdomadaires des Seances de l'Academie des Sciences 255, 2244, 1962; COD 9014940"}], "calculated": {"the local density approximation": [{"method": "LDA", "program": "our DFT code", "values": {"volume": 9.74}, "minus_measured": {"volume": -1.3}, "volume_above_measured_percent": -11.8, "magnetic_order": "ferrimagnetic", "vCPU_hours": 1.2, "longest_run": "Our DFT code, LDA single point (14 atoms, 5×5×5 k-mesh, spin-polarised, light settings): 1.9 min on 4 vCPUs (Intel Xeon)", "notes_on_the_results": {"notes": ["Its relaxed structure has space group F-43m."]}}], "GGAs": [{"method": "AM05", "program": "VASP 6.6.1", "values": {"volume": 10.41, "a": 8.355}, "minus_measured": {"volume": -0.63, "a": -0.165}, "volume_above_measured_percent": -5.7, "magnetic_order": "ferrimagnetic, undecided"}, {"method": "BLYP", "program": "our DFT code", "values": {"volume": 11.25, "a": 8.572}, "minus_measured": {"volume": 0.21, "a": 0.052}, "volume_above_measured_percent": 1.9, "magnetic_order": "ferrimagnetic", "vCPU_hours": 0.64, "longest_run": "Our DFT code, BLYP single point (28 atoms, 64 k-points, spin-polarised, light settings): 32 s on 4 vCPUs (Intel Xeon)"}, {"method": "PBE", "program": "our DFT code", "values": {"volume": 10.88, "a": 8.479}, "minus_measured": {"volume": -0.16, "a": -0.041}, "volume_above_measured_percent": -1.4, "magnetic_order": "ferrimagnetic, undecided", "vCPU_hours": 0.73, "longest_run": "Our DFT code, PBE relaxation (14 atoms, 6×6×6 k-mesh, spin-polarised, 10 steps): 44 s on 16 vCPUs (Intel Xeon)"}, {"method": "PBEsol", "program": "our DFT code", "values": {"volume": 10.35, "a": 8.337}, "minus_measured": {"volume": -0.69, "a": -0.183}, "volume_above_measured_percent": -6.3, "magnetic_order": "antiferromagnetic, undecided", "vCPU_hours": 0.8, "longest_run": "Our DFT code, PBEsol relaxation (14 atoms, 7×7×7 k-mesh, spin-polarised, 10 steps): 29 s on 16 vCPUs (AMD EPYC)"}, {"method": "revPBE", "program": "our DFT code", "values": {"volume": 11.15, "a": 8.546}, "minus_measured": {"volume": 0.11, "a": 0.026}, "volume_above_measured_percent": 0.9, "magnetic_order": "ferrimagnetic", "vCPU_hours": 0.71, "longest_run": "Our DFT code, revPBE relaxation (14 atoms, 6×6×6 k-mesh, spin-polarised, 10 steps): 48 s on 16 vCPUs (Intel Xeon)"}, {"method": "RPBE", "program": "our DFT code", "values": {"volume": 11.24, "a": 8.571}, "minus_measured": {"volume": 0.2, "a": 0.051}, "volume_above_measured_percent": 1.8, "magnetic_order": "ferrimagnetic", "vCPU_hours": 0.43, "longest_run": "Our DFT code, RPBE single point (28 atoms, 64 k-points, spin-polarised, light settings): 30 s on 4 vCPUs (Intel Xeon)"}], "GGAs with dispersion forces": [{"method": "BEEF-vdW", "program": "VASP 6.6.1", "values": {"volume": 11.14, "a": 8.546}, "minus_measured": {"volume": 0.1, "a": 0.026}, "volume_above_measured_percent": 0.9, "magnetic_order": "ferrimagnetic"}, {"method": "optB86b-vdW", "program": "VASP 6.6.1", "values": {"volume": 10.6, "a": 8.405}, "minus_measured": {"volume": -0.44, "a": -0.115}, "volume_above_measured_percent": -4.0, "magnetic_order": "antiferromagnetic, undecided"}, {"method": "optB88-vdW", "program": "VASP 6.6.1", "values": {"volume": 10.79, "a": 8.455}, "minus_measured": {"volume": -0.25, "a": -0.065}, "volume_above_measured_percent": -2.3, "magnetic_order": "ferrimagnetic, undecided"}, {"method": "PBE+D3", "program": "our DFT code", "caution": "Some of these results are doubtful; see the notes after them.", "values": {"volume": 10.57, "a": 8.395}, "minus_measured": {"volume": -0.47, "a": -0.125}, "volume_above_measured_percent": -4.3, "magnetic_order": "antiferromagnetic, undecided", "vCPU_hours": 0.66, "longest_run": "Our DFT code, PBE+D3 relaxation (14 atoms, 7×7×7 k-mesh, spin-polarised, 10 steps): 32 s on 16 vCPUs (AMD EPYC)"}, {"method": "rev-vdW-DF2", "program": "VASP 6.6.1", "values": {"volume": 10.62, "a": 8.41}, "minus_measured": {"volume": -0.42, "a": -0.11}, "volume_above_measured_percent": -3.8, "magnetic_order": "antiferromagnetic, undecided"}, {"method": "revPBE+D3", "program": "our DFT code", "caution": "Some of these results are doubtful; see the notes after them.", "values": {"volume": 10.61, "a": 8.408}, "minus_measured": {"volume": -0.43, "a": -0.112}, "volume_above_measured_percent": -3.9, "magnetic_order": "ferrimagnetic, undecided", "vCPU_hours": 0.58, "longest_run": "Our DFT code, revPBE+D3 relaxation (14 atoms, 7×7×7 k-mesh, spin-polarised, 10 steps): 34 s on 16 vCPUs (Intel Xeon)"}, {"method": "rVV10", "program": "VASP 6.6.1", "values": {"volume": 11.01, "a": 8.512}, "minus_measured": {"volume": -0.03, "a": -0.008}, "volume_above_measured_percent": -0.3, "magnetic_order": "ferrimagnetic, undecided"}, {"method": "vdW-DF-cx", "program": "VASP 6.6.1", "values": {"volume": 10.49, "a": 8.376}, "minus_measured": {"volume": -0.55, "a": -0.144}, "volume_above_measured_percent": -5.0, "magnetic_order": "antiferromagnetic, undecided"}, {"method": "vdW-DF2", "program": "VASP 6.6.1", "values": {"volume": 11.5, "a": 8.637}, "minus_measured": {"volume": 0.46, "a": 0.117}, "volume_above_measured_percent": 4.2, "magnetic_order": "ferrimagnetic"}, {"method": "vdW-DF3-opt2", "program": "VASP 6.6.1", "values": {"volume": 10.56, "a": 8.395}, "minus_measured": {"volume": -0.48, "a": -0.125}, "volume_above_measured_percent": -4.3, "magnetic_order": "antiferromagnetic, undecided"}], "meta-GGAs": [{"method": "LAK", "program": "VASP 6.6.1", "values": {"volume": 11.27, "a": 8.577}, "minus_measured": {"volume": 0.23, "a": 0.057}, "volume_above_measured_percent": 2.0, "magnetic_order": "ferrimagnetic, undecided"}, {"method": "MS2", "program": "VASP 6.6.1", "values": {"volume": 10.9, "a": 8.482}, "minus_measured": {"volume": -0.14, "a": -0.038}, "volume_above_measured_percent": -1.3, "magnetic_order": "ferrimagnetic, undecided"}, {"method": "revTPSS", "program": "VASP 6.6.1", "values": {"volume": 10.77, "a": 8.45}, "minus_measured": {"volume": -0.27, "a": -0.07}, "volume_above_measured_percent": -2.5, "magnetic_order": "ferrimagnetic, undecided"}, {"method": "r²SCAN", "program": "our DFT code", "values": {"volume": 10.85, "a": 8.469}, "minus_measured": {"volume": -0.19, "a": -0.051}, "volume_above_measured_percent": -1.8, "magnetic_order": "ferrimagnetic, undecided", "vCPU_hours": 1.1, "longest_run": "Our DFT code, r²SCAN single point (28 atoms, 64 k-points, spin-polarised, light settings): 59 s on 4 vCPUs (AMD EPYC)"}, {"method": "r²SCAN", "program": "VASP 6.6.1", "values": {"volume": 10.86, "a": 8.473}, "minus_measured": {"volume": -0.18, "a": -0.047}, "volume_above_measured_percent": -1.7, "magnetic_order": "ferrimagnetic, undecided"}, {"method": "r²SCAN+D3", "program": "our DFT code", "caution": "Some of these results are doubtful; see the notes after them.", "values": {"volume": 10.73, "a": 8.438}, "minus_measured": {"volume": -0.31, "a": -0.082}, "volume_above_measured_percent": -2.9, "magnetic_order": "ferrimagnetic, undecided", "vCPU_hours": 1.4, "longest_run": "Our DFT code, r²SCAN+D3 single point (28 atoms, 432 k-points, spin-polarised): 1.8 min on 16 vCPUs (AMD EPYC)"}, {"method": "r²SCAN+D4", "program": "our DFT code", "values": {"volume": 10.76, "a": 8.446}, "minus_measured": {"volume": -0.28, "a": -0.074}, "volume_above_measured_percent": -2.6, "magnetic_order": "ferrimagnetic, undecided", "vCPU_hours": 1.6, "longest_run": "Our DFT code, r²SCAN+D4 single point (28 atoms, 256 k-points, spin-polarised): 1.7 min on 16 vCPUs (AMD EPYC)"}, {"method": "r²SCAN+rVV10", "program": "our DFT code", "values": {"volume": 10.75, "a": 8.444}, "minus_measured": {"volume": -0.29, "a": -0.076}, "volume_above_measured_percent": -2.6, "magnetic_order": "ferrimagnetic, undecided", "vCPU_hours": 1.6, "longest_run": "Our DFT code, r²SCAN+rVV10 single point (28 atoms, 432 k-points, spin-polarised): 78 s on 16 vCPUs (AMD EPYC)"}, {"method": "SCAN", "program": "VASP 6.6.1", "values": {"volume": 10.82, "a": 8.462}, "minus_measured": {"volume": -0.22, "a": -0.058}, "volume_above_measured_percent": -2.0, "magnetic_order": "ferrimagnetic, undecided"}], "functionals with a Hubbard U": [{"method": "PBE+U", "program": "our DFT code", "values": {"volume": 11.49}, "minus_measured": {"volume": 0.45}, "volume_above_measured_percent": 4.1, "magnetic_order": "antiferromagnetic", "vCPU_hours": 2.5, "longest_run": "Our DFT code, PBE+U search for the lowest filling of the orbitals (14 atoms, 16 k-points, spin-polarised, light settings): 2.5 min on 4 vCPUs (AMD EPYC)", "notes_on_the_results": {"notes": ["Its relaxed structure has space group I4_1/a."]}}, {"method": "r²SCAN+U", "program": "our DFT code", "values": {"volume": 11.09}, "minus_measured": {"volume": 0.05}, "volume_above_measured_percent": 0.4, "magnetic_order": "ferrimagnetic", "vCPU_hours": 3.6, "longest_run": "Our DFT code, r²SCAN+U search for the lowest filling of the orbitals (14 atoms, 16 k-points, spin-polarised, light settings): 12 min on 4 vCPUs (Intel Xeon)", "notes_on_the_results": {"notes": ["Its relaxed structure has space group I4_1/a."]}}], "hybrid functionals": [{"method": "B3LYP", "program": "our DFT code", "values": {"volume": 11.27, "a": 8.578}, "minus_measured": {"volume": 0.23, "a": 0.058}, "volume_above_measured_percent": 2.1, "magnetic_order": "ferrimagnetic, undecided", "vCPU_hours": 8.0, "longest_run": "Our DFT code, B3LYP relaxation (14 atoms, 4×4×4 k-mesh, spin-polarised, 7 steps): 13 min on 16 vCPUs (AMD EPYC)"}, {"method": "HSE06", "program": "our DFT code", "values": {"volume": 11.0, "a": 8.509}, "minus_measured": {"volume": -0.04, "a": -0.011}, "volume_above_measured_percent": -0.4, "magnetic_order": "ferrimagnetic, undecided", "vCPU_hours": 9.1, "longest_run": "Our DFT code, HSE06 relaxation (14 atoms, 4×4×4 k-mesh, spin-polarised, 8 steps): 17 min on 16 vCPUs (AMD EPYC)"}, {"method": "HSE06+D3", "program": "our DFT code", "caution": "Some of these results are doubtful; see the notes after them.", "values": {"volume": 10.71, "a": 8.433}, "minus_measured": {"volume": -0.33, "a": -0.087}, "volume_above_measured_percent": -3.0, "magnetic_order": "ferrimagnetic, undecided", "vCPU_hours": 9.1, "longest_run": "Our DFT code, HSE06+D3 relaxation (14 atoms, 4×4×4 k-mesh, spin-polarised, 6 steps): 18 min on 16 vCPUs (AMD EPYC)"}, {"method": "HSEsol", "program": "our DFT code", "values": {"volume": 10.7, "a": 8.43}, "minus_measured": {"volume": -0.34, "a": -0.09}, "volume_above_measured_percent": -3.1, "magnetic_order": "ferrimagnetic, undecided", "vCPU_hours": 9.1, "longest_run": "Our DFT code, HSEsol relaxation (14 atoms, 4×4×4 k-mesh, spin-polarised, 6 steps): 16 min on 16 vCPUs (Intel Xeon)"}, {"method": "PBE0", "program": "our DFT code", "values": {"volume": 11.0, "a": 8.51}, "minus_measured": {"volume": -0.04, "a": -0.01}, "volume_above_measured_percent": -0.4, "magnetic_order": "ferrimagnetic, undecided", "vCPU_hours": 13, "longest_run": "Our DFT code, PBE0 relaxation (14 atoms, 4×4×4 k-mesh, spin-polarised, 8 steps): 30 min on 16 vCPUs (Intel Xeon)"}, {"method": "r²SCAN0", "program": "our DFT code", "values": {"volume": 10.95, "a": 8.496}, "minus_measured": {"volume": -0.09, "a": -0.024}, "volume_above_measured_percent": -0.8, "magnetic_order": "ferrimagnetic, undecided", "vCPU_hours": 11, "longest_run": "Our DFT code, r²SCAN0 relaxation (14 atoms, 4×4×4 k-mesh, spin-polarised, 8 steps): 20 min on 16 vCPUs (AMD EPYC)"}, {"method": "r²SCANh", "program": "our DFT code", "values": {"volume": 10.93, "a": 8.49}, "minus_measured": {"volume": -0.11, "a": -0.03}, "volume_above_measured_percent": -1.0, "magnetic_order": "ferrimagnetic, undecided", "vCPU_hours": 12, "longest_run": "Our DFT code, r²SCANh relaxation (14 atoms, 4×4×4 k-mesh, spin-polarised, 7 steps): 27 min on 16 vCPUs (AMD EPYC)"}]}, "without_a_value": [{"methods": ["OFR2 in VASP"], "why": "Our set-up doesn't run it."}], "notes_on_the_results": {"notes_on_several_methods": [{"methods": ["PBE+D3", "revPBE+D3", "r²SCAN+D3", "HSE06+D3"], "note": "D3's coefficients change steeply with this crystal's size, which may have given it a false cell, energy, modulus or magnetic order."}]}}